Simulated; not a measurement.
{"formula": "HfCo2", "space_group": "Fd-3m", "property": "formation and cohesive energy", "units": {"formation energy": "eV per atom", "cohesive energy": "eV per atom"}, "notes": ["A measured enthalpy of formation is usually for about 298 K, and from the elements in their standard states. It includes zero-point motion and the heat that the compound and its elements take up from 0 K, which a calculated formation energy leaves out.", "The measured volume is a single paper's, mostly at room temperature, and other papers' can differ from it by 1 or 2%.", "The starting structure is a measured one from the Crystallography Open Database, with 6 atoms in the primitive cell.", "Each ground state has the lowest of a few collinear magnetic orders, which needn't be the real crystal's.", "A method without structure_from relaxed the crystal itself. Its time sums all of its runs on this crystal, with any search of magnetic orders. A method with structure_from starts from that ground state, whose runs its time leaves out, and so does one with relaxed_again_from, which then relaxes the crystal by its own method. Runs on elements and free atoms, which many crystals share, are mostly left out too. Machines differ, so like runs' times can differ severalfold. K-points are counted before symmetry."], "notes_on_several_methods": [{"methods": ["r²SCAN in our DFT code", "r²SCAN in VASP 6.6.1", "r²SCAN+rVV10", "r²SCAN+rVV10, corrected for spin–orbit coupling", "r²SCAN, corrected for spin–orbit coupling"], "note": "In tests, the formation energies of hafnium's oxides and nitrides differed by up to 0.07 eV per atom between programs that used the same functional."}], "measured": [{"quantity": "enthalpy of formation", "value": -0.408, "conditions": "by direct synthesis calorimetry, taken here to be of the form with space group Fd-3m", "source": "Guo and Kleppa, Journal of Alloys and Compounds, 1998"}, {"quantity": "cohesive energy", "value": 5.51, "conditions": "as an enthalpy, which we made from the first enthalpy of formation above and the elements' measured enthalpies of atomisation at 298 K", "source": "for the elements, Li, A Compendium of Geochemistry, 2000, Table I-2, mostly from the NBS tables of 1982; McBride et al., NASA Glenn Coefficients for Calculating Thermodynamic Properties of Individual Species, 2002", "remark": "Vibrations, and the free atoms' spin–orbit coupling, usually put such a value below the cohesive energy that is calculated without them, most of all with light or with heavy elements."}], "calculated": {"learned potentials": [{"method": "MACE-MPA-0 (a learned potential that was trained on PBE), at its own relaxed structure and not DFT's", "program": "UPET 0.3.1; MACE 0.3.16; ASE 3.30", "values": {"formation energy": -0.37}, "minus_measured": {"formation energy": 0.038}, "vCPU_hours": 0.28, "longest_run": "The learned potentials MACE-MPA-0, PET-MAD, PET-OMat and PET-OMATPES, relaxation in each (18 atoms): 35 s on 4 vCPUs (AMD EPYC)", "time_is_shared_with": ["PET-OMATPES", "PET-OMat"]}, {"method": "PET-OMat (a learned potential that was trained on PBE), at its own relaxed structure and not DFT's", "program": "UPET 0.3.1; MACE 0.3.16; ASE 3.30", "values": {"formation energy": -0.375}, "minus_measured": {"formation energy": 0.033}, "vCPU_hours": 0.28, "longest_run": "The learned potentials MACE-MPA-0, PET-MAD, PET-OMat and PET-OMATPES, relaxation in each (18 atoms): 35 s on 4 vCPUs (AMD EPYC)", "time_is_shared_with": ["PET-OMATPES", "MACE-MPA-0"]}, {"method": "PET-OMATPES (a learned potential that was trained on r²SCAN), at its own relaxed structure and not DFT's", "program": "UPET 0.3.1; MACE 0.3.16; ASE 3.30", "notes": ["In our tests against r²SCAN, PET-OMATPES's formation energies were typically 0.1 eV too low for each Co (with a scatter of 0.1)."], "values": {"formation energy": -0.292}, "minus_measured": {"formation energy": 0.116}, "vCPU_hours": 0.28, "longest_run": "The learned potentials MACE-MPA-0, PET-MAD, PET-OMat and PET-OMATPES, relaxation in each (18 atoms): 35 s on 4 vCPUs (AMD EPYC)", "time_is_shared_with": ["PET-OMat", "MACE-MPA-0"]}], "the local density approximation": [{"method": "LDA", "program": "our DFT code", "notes": ["Its PAW files were made for PBE, and in tests two programs' LDA formation energies typically differed by 0.01 eV per atom, and by 0.02 in oxides."], "values": {"formation energy": -0.455}, "minus_measured": {"formation energy": -0.047}, "volume_above_measured_percent": -8.4, "magnetic_order": "none", "vCPU_hours": 0.12, "longest_run": "Our DFT code, LDA single point (12 atoms, 256 k-points, spin-polarised, light settings): 23 s on 4 vCPUs (AMD EPYC)"}], "GGAs": [{"method": "AM05", "program": "VASP 6.6.1", "values": {"formation energy": -0.403}, "minus_measured": {"formation energy": 0.005}, "volume_above_measured_percent": -5.8, "magnetic_order": "ferromagnetic"}, {"method": "BLYP", "program": "our DFT code", "values": {"formation energy": -0.349}, "minus_measured": {"formation energy": 0.059}, "volume_above_measured_percent": 2.9, "magnetic_order": "ferromagnetic", "vCPU_hours": 0.25, "longest_run": "Our DFT code, BLYP single point (12 atoms, 256 k-points, spin-polarised, light settings): 75 s on 4 vCPUs (AMD EPYC)"}, {"method": "PBE", "program": "VASP 6.6.1", "values": {"formation energy": -0.368}, "minus_measured": {"formation energy": 0.04}, "volume_above_measured_percent": -0.7, "magnetic_order": "ferromagnetic"}, {"method": "PBE", "program": "our DFT code", "values": {"formation energy": -0.363}, "minus_measured": {"formation energy": 0.045}, "volume_above_measured_percent": -0.5, "magnetic_order": "ferromagnetic", "vCPU_hours": 0.46, "longest_run": "Our DFT code, PBE single point (12 atoms, 256 k-points, spin-polarised, light settings): 71 s on 4 vCPUs (AMD EPYC)"}, {"method": "PBEsol", "program": "our DFT code", "values": {"formation energy": -0.401}, "minus_measured": {"formation energy": 0.007}, "volume_above_measured_percent": -5.3, "magnetic_order": "ferromagnetic, undecided", "vCPU_hours": 0.21, "longest_run": "Our DFT code, PBEsol single point (12 atoms, 256 k-points, spin-polarised, light settings): 53 s on 4 vCPUs (AMD EPYC)"}, {"method": "PBEsol", "program": "VASP 6.6.1", "values": {"formation energy": -0.407}, "minus_measured": {"formation energy": 0.001}, "volume_above_measured_percent": -5.5, "magnetic_order": "ferromagnetic"}, {"method": "revPBE", "program": "our DFT code", "values": {"formation energy": -0.342}, "minus_measured": {"formation energy": 0.066}, "volume_above_measured_percent": 1.5, "magnetic_order": "ferromagnetic", "vCPU_hours": 0.49, "longest_run": "Our DFT code, revPBE single point (12 atoms, 256 k-points, spin-polarised, light settings): 80 s on 4 vCPUs (AMD EPYC)"}, {"method": "RPBE", "program": "our DFT code", "values": {"formation energy": -0.335}, "minus_measured": {"formation energy": 0.073}, "volume_above_measured_percent": 2.3, "magnetic_order": "ferromagnetic", "vCPU_hours": 0.56, "longest_run": "Our DFT code, RPBE single point (12 atoms, 256 k-points, spin-polarised, light settings): 54 s on 4 vCPUs (AMD EPYC)"}], "GGAs with dispersion forces": [{"method": "BEEF-vdW", "program": "VASP 6.6.1", "values": {"formation energy": -0.328}, "minus_measured": {"formation energy": 0.08}, "volume_above_measured_percent": 1.1, "magnetic_order": "ferromagnetic"}, {"method": "optB86b-vdW", "program": "VASP 6.6.1", "values": {"formation energy": -0.39}, "minus_measured": {"formation energy": 0.018}, "volume_above_measured_percent": -3.5, "magnetic_order": "ferromagnetic, undecided"}, {"method": "optB88-vdW", "program": "VASP 6.6.1", "values": {"formation energy": -0.388}, "minus_measured": {"formation energy": 0.02}, "volume_above_measured_percent": -2.5, "magnetic_order": "ferromagnetic, undecided"}, {"method": "PBE+D3", "program": "our DFT code", "values": {"formation energy": -0.391}, "minus_measured": {"formation energy": 0.017}, "volume_above_measured_percent": -3.9, "magnetic_order": "ferromagnetic, undecided", "vCPU_hours": 0.64, "longest_run": "Our DFT code, PBE+D3 single point (6 atoms, 432 k-points, spin-polarised, light settings): 83 s on 16 vCPUs (Intel Xeon)"}, {"method": "rev-vdW-DF2", "program": "VASP 6.6.1", "values": {"formation energy": -0.393}, "minus_measured": {"formation energy": 0.015}, "volume_above_measured_percent": -3.8, "magnetic_order": "ferromagnetic, undecided"}, {"method": "revPBE+D3", "program": "our DFT code", "values": {"formation energy": -0.385}, "minus_measured": {"formation energy": 0.023}, "volume_above_measured_percent": -4.5, "magnetic_order": "ferromagnetic, undecided", "vCPU_hours": 0.46, "longest_run": "Our DFT code, revPBE+D3 single point (12 atoms, 256 k-points, spin-polarised, light settings): 67 s on 4 vCPUs (AMD EPYC)"}, {"method": "rVV10", "program": "VASP 6.6.1", "values": {"formation energy": -0.373}, "minus_measured": {"formation energy": 0.035}, "volume_above_measured_percent": -0.2, "magnetic_order": "none"}, {"method": "vdW-DF-cx", "program": "VASP 6.6.1", "values": {"formation energy": -0.398}, "minus_measured": {"formation energy": 0.01}, "volume_above_measured_percent": -5.2, "magnetic_order": "ferromagnetic, undecided"}, {"method": "vdW-DF2", "program": "VASP 6.6.1", "values": {"formation energy": -0.349}, "minus_measured": {"formation energy": 0.059}, "volume_above_measured_percent": 5.1, "magnetic_order": "ferromagnetic"}, {"method": "vdW-DF3-opt2", "program": "VASP 6.6.1", "values": {"formation energy": -0.398}, "minus_measured": {"formation energy": 0.01}, "volume_above_measured_percent": -4.1, "magnetic_order": "ferromagnetic, undecided"}, {"method": "BEEF-vdW, with its ensemble's spread", "program": "VASP 6.6.1", "relaxed_again_from": "r²SCAN", "magnetic_order_of_its_ground_state": "ferromagnetic", "uncertainty_of_the_calculation": {"formation energy": 0.04}, "values": {"formation energy": -0.328}, "minus_measured": {"formation energy": 0.08}}], "meta-GGAs": [{"method": "LAK", "program": "VASP 6.6.1", "values": {"formation energy": -0.162}, "minus_measured": {"formation energy": 0.246}, "volume_above_measured_percent": 6.2, "magnetic_order": "ferromagnetic"}, {"method": "MS2", "program": "VASP 6.6.1", "notes": ["In our tests on magnetic metals, MS2's runs in VASP on one structure settled in states up to 0.17 eV per atom apart."], "values": {"formation energy": -0.35}, "minus_measured": {"formation energy": 0.058}, "volume_above_measured_percent": -2.0, "magnetic_order": "ferromagnetic", "notes_on_the_results": {"notes": ["Its formation energy is from hcp Hf (space group P6_3/mmc) and ferromagnetic fcc Co (space group Fm-3m, not its usual form)."]}}, {"method": "OFR2", "program": "VASP 6.6.1", "notes": ["In our tests this functional took one or more elements, which it isn't run on, to energies that seem too low by over 0.1 eV per atom. A compound could do the same."], "values": {"formation energy": -0.37}, "minus_measured": {"formation energy": 0.038}, "volume_above_measured_percent": -3.5, "magnetic_order": "ferromagnetic"}, {"method": "revTPSS", "program": "VASP 6.6.1", "notes": ["In our tests this functional took one or more elements, which it isn't run on, to energies that seem too low by over 0.1 eV per atom. A compound could do the same."], "values": {"formation energy": -0.373}, "minus_measured": {"formation energy": 0.035}, "volume_above_measured_percent": -4.5, "magnetic_order": "ferromagnetic"}, {"method": "r²SCAN", "program": "our DFT code", "values": {"formation energy": -0.276, "cohesive energy": 5.55}, "minus_measured": {"formation energy": 0.132, "cohesive energy": 0.04}, "volume_above_measured_percent": -0.3, "magnetic_order": "ferromagnetic", "vCPU_hours": 0.61, "longest_run": "Our DFT code, r²SCAN single point (12 atoms, 256 k-points, spin-polarised, light settings): 33 s on 4 vCPUs (AMD EPYC)"}, {"method": "r²SCAN", "program": "VASP 6.6.1", "values": {"formation energy": -0.284, "cohesive energy": 5.56}, "minus_measured": {"formation energy": 0.124, "cohesive energy": 0.05}, "volume_above_measured_percent": -0.8, "magnetic_order": "ferromagnetic"}, {"method": "r²SCAN", "program": "ABINIT 10.8.3", "values": {"formation energy": -0.284}, "minus_measured": {"formation energy": 0.124}, "volume_above_measured_percent": -0.1, "magnetic_order": "ferromagnetic"}, {"method": "r²SCAN+D3", "program": "our DFT code", "values": {"formation energy": -0.287}, "minus_measured": {"formation energy": 0.121}, "volume_above_measured_percent": -1.7, "magnetic_order": "ferromagnetic", "vCPU_hours": 0.73, "longest_run": "Our DFT code, r²SCAN+D3 relaxation (12 atoms, 256 k-points, spin-polarised, 9 steps): 60 s on 16 vCPUs (Intel Xeon)"}, {"method": "r²SCAN+D4", "program": "our DFT code", "values": {"formation energy": -0.266}, "minus_measured": {"formation energy": 0.142}, "volume_above_measured_percent": -0.9, "magnetic_order": "ferromagnetic", "vCPU_hours": 0.56, "longest_run": "Our DFT code, r²SCAN+D4 single point (12 atoms, 578 k-points, spin-polarised): 37 s on 16 vCPUs (Intel Xeon)"}, {"method": "r²SCAN+rVV10", "program": "our DFT code", "values": {"formation energy": -0.285, "cohesive energy": 5.84}, "minus_measured": {"formation energy": 0.123, "cohesive energy": 0.33}, "volume_above_measured_percent": -1.4, "magnetic_order": "ferromagnetic", "vCPU_hours": 0.65, "longest_run": "Our DFT code, r²SCAN+rVV10 relaxation (12 atoms, 256 k-points, spin-polarised, 8 steps): 47 s on 16 vCPUs (AMD EPYC)", "notes_on_the_results": {"notes": ["Its formation energy is from hcp Hf (space group P6_3/mmc) and ferromagnetic fcc Co (space group Fm-3m, lower in r²SCAN+rVV10 than its usual form)."]}}, {"method": "r²SCAN+rVV10, corrected for spin–orbit coupling", "program": "our DFT code", "structure_from": "r²SCAN+rVV10", "spin_orbit_shift_from": {"formation energy": "r²SCAN+rVV10+SOC in our DFT code", "cohesive energy": "r²SCAN+rVV10+SOC in our DFT code"}, "values": {"formation energy": -0.291}, "minus_measured": {"formation energy": 0.117}, "vCPU_hours": 0.23, "longest_run": "Our DFT code, r²SCAN+rVV10+SOC single point with density of states (6 atoms, 6×6×6 k-mesh, 12×12×12 k-mesh for the density of states): 51 s on 16 vCPUs (AMD EPYC)", "notes_on_the_results": {"notes": ["Its formation energy is from hcp Hf (space group P6_3/mmc) and ferromagnetic fcc Co (space group Fm-3m, lower in r²SCAN+rVV10 than its usual form)."]}}, {"method": "r²SCAN, corrected for spin–orbit coupling", "program": "our DFT code", "structure_from": "r²SCAN", "spin_orbit_shift_from": {"formation energy": "r²SCAN+SOC in our DFT code", "cohesive energy": "r²SCAN+SOC in our DFT code"}, "values": {"formation energy": -0.281}, "minus_measured": {"formation energy": 0.127}, "vCPU_hours": 0.32, "longest_run": "Our DFT code, r²SCAN+SOC single point with density of states (6 atoms, 6×6×6 k-mesh, 12×12×12 k-mesh for the density of states): 73 s on 16 vCPUs (Intel Xeon)"}], "hybrid functionals": [{"method": "B3LYP", "program": "our DFT code", "values": {"formation energy": -0.168}, "minus_measured": {"formation energy": 0.24}, "volume_above_measured_percent": 10.6, "magnetic_order": "antiferromagnetic", "vCPU_hours": 86, "longest_run": "Our DFT code, B3LYP relaxation (12 atoms, 108 k-points, spin-polarised, 8 steps): 94 min on 32 vCPUs (AMD EPYC)"}, {"method": "HSE06", "program": "our DFT code", "values": {"formation energy": -0.171}, "minus_measured": {"formation energy": 0.237}, "volume_above_measured_percent": 9.0, "magnetic_order": "antiferromagnetic", "vCPU_hours": 36, "longest_run": "Our DFT code, HSE06 relaxation (12 atoms, 108 k-points, spin-polarised, 8 steps): 37 min on 32 vCPUs (Intel Xeon)"}, {"method": "HSE06+D3", "program": "our DFT code", "values": {"formation energy": -0.177}, "minus_measured": {"formation energy": 0.231}, "volume_above_measured_percent": -1.0, "magnetic_order": "ferromagnetic", "vCPU_hours": 14, "longest_run": "Our DFT code, HSE06+D3 single point (12 atoms, 108 k-points, spin-polarised): 15 min on 32 vCPUs (Intel Xeon)"}, {"method": "HSEsol", "program": "our DFT code", "values": {"formation energy": -0.162}, "minus_measured": {"formation energy": 0.246}, "volume_above_measured_percent": 4.4, "magnetic_order": "antiferromagnetic, undecided", "vCPU_hours": 37, "longest_run": "Our DFT code, HSEsol relaxation (12 atoms, 108 k-points, spin-polarised, 7 steps): 31 min on 32 vCPUs (Intel Xeon)"}, {"method": "PBE0", "program": "our DFT code", "values": {"formation energy": -0.176}, "minus_measured": {"formation energy": 0.232}, "volume_above_measured_percent": 9.0, "magnetic_order": "antiferromagnetic", "vCPU_hours": 50, "longest_run": "Our DFT code, PBE0 relaxation (12 atoms, 108 k-points, spin-polarised, 9 steps): 40 min on 32 vCPUs (AMD EPYC)"}, {"method": "r²SCAN0", "program": "our DFT code", "values": {"formation energy": -0.221}, "minus_measured": {"formation energy": 0.187}, "volume_above_measured_percent": 10.8, "magnetic_order": "antiferromagnetic", "vCPU_hours": 71, "longest_run": "Our DFT code, r²SCAN0 relaxation (12 atoms, 108 k-points, spin-polarised, 11 steps): 58 min on 32 vCPUs (Intel Xeon)", "notes_on_the_results": {"notes": ["Its relaxed structure has space group R-3m, to within 0.1 Å.", "Its formation energy is from hcp Hf (space group P6_3/mmc) and hcp Co (space group P6_3/mmc, antiferromagnetic in the lowest state that our search found in r²SCAN0, unlike the real metal)."]}}, {"method": "r²SCANh", "program": "our DFT code", "values": {"formation energy": -0.197}, "minus_measured": {"formation energy": 0.211}, "volume_above_measured_percent": 1.1, "magnetic_order": "ferromagnetic", "vCPU_hours": 30, "longest_run": "Our DFT code, r²SCANh relaxation (12 atoms, 108 k-points, spin-polarised, 8 steps): 28 min on 32 vCPUs (AMD EPYC)"}, {"method": "HSE06, corrected for spin–orbit coupling", "program": "our DFT code", "structure_from": "HSE06", "spin_orbit_shift_from": {"formation energy": "r²SCAN+SOC in our DFT code"}, "values": {"formation energy": -0.175}, "minus_measured": {"formation energy": 0.233}, "vCPU_hours": 0.75, "longest_run": "Our DFT code, r²SCAN+SOC single point with density of states (12 atoms, 108 k-points, 864-point k-mesh for the density of states): 2.8 min on 16 vCPUs (AMD EPYC)"}], "the RPA": [{"method": "RPA", "program": "VASP 6.6.1", "structure_from": "r²SCAN", "magnetic_order_of_its_ground_state": "ferromagnetic", "qualified_as": {"formation energy": "from ferromagnetic hcp Co"}, "uncertainty_of_the_calculation": {"formation energy": 0.06, "cohesive energy": 0.42}, "notes": ["In our two tests on magnetic alloys the RPA was no surer than r²SCAN: both came within 0.02 eV per atom of CoPt's measured formation enthalpy, and bound FePt about 0.1 too strongly.", "The RPA's orbitals, r²SCAN's and not PBEsol's, were chosen here partly because they matched measured energies and volumes slightly better, in tests that may have included this crystal."], "values": {"formation energy": -0.26, "cohesive energy": 5.19}, "minus_measured": {"formation energy": 0.15, "cohesive energy": -0.32}}]}, "without_a_value": [{"methods": ["PBE+U in our DFT code"], "why": "Our set-up doesn't run it: PBE+U's Hubbard U and elements' energies were fitted to oxides, and don't hold in an alloy."}, {"methods": ["SCAN in VASP"], "why": "Our set-up doesn't run it."}, {"methods": ["AFQMC on cohesion, on r²SCAN in our DFT code"], "why": "Our set-up doesn't run it: AFQMC isn't set up for Hf, for want of an atomic dataset with which its Hartree–Fock and RPA parts are known to be sound."}, {"methods": ["diffusion Monte Carlo on cohesion, on r²SCAN in our DFT code"], "why": "Our set-up doesn't run it: This tool has no energy for a free atom of Hf."}], "notes_on_the_results": {"notes_on_several_methods": [{"methods": ["r²SCAN", "r²SCAN, corrected for spin–orbit coupling"], "note": "Its formation energy is from hcp Hf (space group P6_3/mmc) and ferromagnetic fcc Co (space group Fm-3m, lower in r²SCAN than its usual form)."}, {"methods": ["B3LYP", "HSE06", "HSEsol", "PBE0", "HSE06, corrected for spin–orbit coupling"], "note": "Its relaxed structure has space group R3m."}]}}